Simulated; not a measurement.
{"formula": "CeRhAs", "space_group": "Pnma", "property": "cell", "units": {"volume": "Å³ per atom", "a": "Å", "b": "Å", "c": "Å"}, "notes": ["The measured volume is a single paper's, mostly at room temperature, and other papers' can differ from it by 1 or 2%.", "A calculated cell leaves out zero-point and thermal expansion, unless its method names them.", "The starting structure is a measured one from the Crystallography Open Database, with 12 atoms in the primitive cell.", "Each ground state has the lowest of a few collinear magnetic orders, which needn't be the real crystal's.", "A method without structure_from relaxed the crystal itself. Its time sums all of its runs on this crystal, with any search of magnetic orders. A method with structure_from starts from that ground state, whose runs its time leaves out, and so does one with relaxed_again_from, which then relaxes the crystal by its own method. Runs on elements and free atoms, which many crystals share, are mostly left out too. Machines differ, so like runs' times can differ severalfold. K-points are counted before symmetry."], "measured": [{"quantity": "volume", "value": 19.92, "conditions": "at an unlisted temperature", "source": "Journal of Alloys and Compounds 313, 5, 2000; COD 1521878"}, {"quantity": "a", "value": 7.535, "conditions": "at an unlisted temperature", "source": "Journal of Alloys and Compounds 313, 5, 2000; COD 1521878"}, {"quantity": "b", "value": 4.308, "conditions": "at an unlisted temperature", "source": "Journal of Alloys and Compounds 313, 5, 2000; COD 1521878"}, {"quantity": "c", "value": 7.365, "conditions": "at an unlisted temperature", "source": "Journal of Alloys and Compounds 313, 5, 2000; COD 1521878"}], "calculated": {"the local density approximation": [{"method": "LDA", "program": "our DFT code", "values": {"volume": 18.85, "a": 7.295, "b": 4.31, "c": 7.195}, "minus_measured": {"volume": -1.07, "a": -0.24, "b": 0.002, "c": -0.17}, "volume_above_measured_percent": -5.4, "magnetic_order": "none", "vCPU_hours": 1.1, "longest_run": "Our DFT code, LDA single point (12 atoms, 160 k-points, spin-polarised, light settings): 2.2 min on 4 vCPUs (Intel Xeon)"}], "GGAs": [{"method": "AM05", "program": "VASP 6.6.1", "values": {"volume": 18.86, "a": 7.1, "b": 4.333, "c": 7.356}, "minus_measured": {"volume": -1.06, "a": -0.435, "b": 0.025, "c": -0.009}, "volume_above_measured_percent": -5.3, "magnetic_order": "none"}, {"method": "BLYP", "program": "our DFT code", "values": {"volume": 21.87, "a": 7.945, "b": 4.565, "c": 7.236}, "minus_measured": {"volume": 1.95, "a": 0.41, "b": 0.257, "c": -0.129}, "volume_above_measured_percent": 9.8, "magnetic_order": "none", "vCPU_hours": 3.1, "longest_run": "Our DFT code, BLYP single point (12 atoms, 128 k-points, spin-polarised, light settings): 10 min on 4 vCPUs (Intel Xeon)"}, {"method": "PBE", "program": "our DFT code", "values": {"volume": 20.28, "a": 7.592, "b": 4.397, "c": 7.289}, "minus_measured": {"volume": 0.36, "a": 0.057, "b": 0.089, "c": -0.076}, "volume_above_measured_percent": 1.8, "magnetic_order": "none", "vCPU_hours": 2.9, "longest_run": "Our DFT code, PBE single point (12 atoms, 128 k-points, spin-polarised, light settings): 7.2 min on 4 vCPUs (Intel Xeon)"}, {"method": "PBEsol", "program": "our DFT code", "values": {"volume": 19.22, "a": 7.326, "b": 4.337, "c": 7.26}, "minus_measured": {"volume": -0.7, "a": -0.209, "b": 0.029, "c": -0.105}, "volume_above_measured_percent": -3.5, "magnetic_order": "none", "vCPU_hours": 1.1, "longest_run": "Our DFT code, PBEsol single point (12 atoms, 144 k-points, spin-polarised, light settings): 2.2 min on 4 vCPUs (Intel Xeon)"}, {"method": "revPBE", "program": "our DFT code", "values": {"volume": 20.65, "a": 7.669, "b": 4.425, "c": 7.302}, "minus_measured": {"volume": 0.73, "a": 0.134, "b": 0.117, "c": -0.063}, "volume_above_measured_percent": 3.7, "magnetic_order": "none", "vCPU_hours": 3.2, "longest_run": "Our DFT code, revPBE single point (12 atoms, 128 k-points, spin-polarised, light settings): 7.6 min on 4 vCPUs (Intel Xeon)"}, {"method": "RPBE", "program": "our DFT code", "values": {"volume": 20.8, "a": 7.698, "b": 4.436, "c": 7.309}, "minus_measured": {"volume": 0.88, "a": 0.163, "b": 0.128, "c": -0.056}, "volume_above_measured_percent": 4.4, "magnetic_order": "none", "vCPU_hours": 2.8, "longest_run": "Our DFT code, RPBE single point (12 atoms, 128 k-points, spin-polarised, light settings): 4.7 min on 4 vCPUs (AMD EPYC)"}], "GGAs with dispersion forces": [{"method": "optB86b-vdW", "program": "VASP 6.6.1", "values": {"volume": 19.75, "a": 7.443, "b": 4.362, "c": 7.302}, "minus_measured": {"volume": -0.17, "a": -0.092, "b": 0.054, "c": -0.063}, "volume_above_measured_percent": -0.8, "magnetic_order": "none"}, {"method": "optB88-vdW", "program": "VASP 6.6.1", "values": {"volume": 20.33, "a": 7.593, "b": 4.409, "c": 7.288}, "minus_measured": {"volume": 0.41, "a": 0.058, "b": 0.101, "c": -0.077}, "volume_above_measured_percent": 2.1, "magnetic_order": "none"}, {"method": "PBE+D3", "program": "our DFT code", "values": {"volume": 19.01, "a": 7.081, "b": 4.348, "c": 7.409}, "minus_measured": {"volume": -0.91, "a": -0.454, "b": 0.04, "c": 0.044}, "volume_above_measured_percent": -4.6, "magnetic_order": "none", "vCPU_hours": 3.1, "longest_run": "Our DFT code, PBE+D3 single point (12 atoms, 144 k-points, spin-polarised, light settings): 5.7 min on 4 vCPUs (Intel Xeon)"}, {"method": "rev-vdW-DF2", "program": "VASP 6.6.1", "values": {"volume": 19.86, "a": 7.474, "b": 4.368, "c": 7.298}, "minus_measured": {"volume": -0.06, "a": -0.061, "b": 0.06, "c": -0.067}, "volume_above_measured_percent": -0.3, "magnetic_order": "none"}, {"method": "revPBE+D3", "program": "our DFT code", "values": {"volume": 18.6, "a": 6.954, "b": 4.329, "c": 7.417}, "minus_measured": {"volume": -1.32, "a": -0.581, "b": 0.021, "c": 0.052}, "volume_above_measured_percent": -6.6, "magnetic_order": "none", "vCPU_hours": 2.9, "longest_run": "Our DFT code, revPBE+D3 single point (12 atoms, 144 k-points, spin-polarised, light settings): 6.5 min on 4 vCPUs (Intel Xeon)"}, {"method": "rVV10", "program": "VASP 6.6.1", "values": {"volume": 20.89, "a": 7.654, "b": 4.425, "c": 7.402}, "minus_measured": {"volume": 0.97, "a": 0.119, "b": 0.117, "c": 0.037}, "volume_above_measured_percent": 4.9, "magnetic_order": "none"}, {"method": "vdW-DF-cx", "program": "VASP 6.6.1", "values": {"volume": 19.35, "a": 7.324, "b": 4.341, "c": 7.301}, "minus_measured": {"volume": -0.57, "a": -0.211, "b": 0.033, "c": -0.064}, "volume_above_measured_percent": -2.9, "magnetic_order": "none"}, {"method": "vdW-DF2", "program": "VASP 6.6.1", "values": {"volume": 22.75}, "minus_measured": {"volume": 2.83}, "volume_above_measured_percent": 14.2, "magnetic_order": "antiferromagnetic", "notes_on_the_results": {"notes": ["Its relaxed structure has space group Cmcm."]}}, {"method": "vdW-DF3-opt2", "program": "VASP 6.6.1", "values": {"volume": 19.77, "a": 7.454, "b": 4.363, "c": 7.294}, "minus_measured": {"volume": -0.15, "a": -0.081, "b": 0.055, "c": -0.071}, "volume_above_measured_percent": -0.8, "magnetic_order": "none"}], "meta-GGAs": [{"method": "MS2", "program": "VASP 6.6.1", "values": {"volume": 18.88, "a": 7.06, "b": 4.33, "c": 7.412}, "minus_measured": {"volume": -1.04, "a": -0.475, "b": 0.022, "c": 0.047}, "volume_above_measured_percent": -5.2, "magnetic_order": "none"}, {"method": "OFR2", "program": "VASP 6.6.1", "values": {"volume": 19.71, "a": 7.548, "b": 4.384, "c": 7.147}, "minus_measured": {"volume": -0.21, "a": 0.013, "b": 0.076, "c": -0.218}, "volume_above_measured_percent": -1.1, "magnetic_order": "none"}, {"method": "revTPSS", "program": "VASP 6.6.1", "values": {"volume": 19.0, "a": 7.073, "b": 4.343, "c": 7.423}, "minus_measured": {"volume": -0.92, "a": -0.462, "b": 0.035, "c": 0.058}, "volume_above_measured_percent": -4.6, "magnetic_order": "none"}, {"method": "r²SCAN", "program": "our DFT code", "values": {"volume": 20.26, "a": 7.688, "b": 4.431, "c": 7.137}, "minus_measured": {"volume": 0.34, "a": 0.153, "b": 0.123, "c": -0.228}, "volume_above_measured_percent": 1.7, "magnetic_order": "antiferromagnetic", "vCPU_hours": 23, "longest_run": "Our DFT code, r²SCAN relaxation (24 atoms, 192 k-points, spin-polarised, 9 steps): 19 min on 16 vCPUs (AMD EPYC)"}, {"method": "r²SCAN+D3", "program": "our DFT code", "values": {"volume": 19.82, "a": 7.568, "b": 4.398, "c": 7.144}, "minus_measured": {"volume": -0.1, "a": 0.033, "b": 0.09, "c": -0.221}, "volume_above_measured_percent": -0.5, "magnetic_order": "antiferromagnetic", "vCPU_hours": 20, "longest_run": "Our DFT code, r²SCAN+D3 single point (12 atoms, 144 k-points, spin-polarised, light settings): 8.5 min on 4 vCPUs (Intel Xeon)"}, {"method": "r²SCAN+D4", "program": "our DFT code", "values": {"volume": 19.99, "a": 7.615, "b": 4.408, "c": 7.144}, "minus_measured": {"volume": 0.07, "a": 0.08, "b": 0.1, "c": -0.221}, "volume_above_measured_percent": 0.3, "magnetic_order": "antiferromagnetic", "vCPU_hours": 24, "longest_run": "Our DFT code, r²SCAN+D4 relaxation (24 atoms, 192 k-points, spin-polarised, 8 steps): 25 min on 16 vCPUs (Intel Xeon)"}, {"method": "r²SCAN+rVV10", "program": "our DFT code", "values": {"volume": 19.91, "a": 7.588, "b": 4.404, "c": 7.15}, "minus_measured": {"volume": -0.01, "a": 0.053, "b": 0.096, "c": -0.215}, "volume_above_measured_percent": -0.1, "magnetic_order": "antiferromagnetic", "vCPU_hours": 22, "longest_run": "Our DFT code, r²SCAN+rVV10 relaxation (24 atoms, 192 k-points, spin-polarised, 6 steps): 9.2 min on 16 vCPUs (AMD EPYC)"}, {"method": "r²SCAN, at 300 K with vibrations", "program": "Our DFT code; the learned potential PET-OMat", "structure_from": "r²SCAN", "calculation": "quasi-harmonic phonons", "magnetic_order_of_its_ground_state": "antiferromagnetic", "notes": ["Learned potentials only chose its wavevectors and screened its stability."], "values": {"volume": 20.57}, "details": {"volume": "and 20.26 without them"}, "minus_measured": {"volume": 0.65}, "vCPU_hours": 2337, "longest_run": "Our DFT code, r²SCAN single point (48 atoms, 32 k-points, spin-polarised): 2.5 h on 16 vCPUs (Intel Xeon)"}], "hybrid functionals": [{"method": "B3LYP", "program": "our DFT code", "values": {"volume": 22.36}, "minus_measured": {"volume": 2.44}, "volume_above_measured_percent": 12.3, "magnetic_order": "ferrimagnetic", "vCPU_hours": 422, "longest_run": "Our DFT code, B3LYP relaxation (24 atoms, 3×3×3 k-mesh, spin-polarised, 9 steps): 5.9 h on 32 vCPUs (AMD EPYC)", "notes_on_the_results": {"notes": ["Its relaxed structure has space group Cmcm, to within 0.1 Å."]}}, {"method": "HSE06", "program": "our DFT code", "values": {"volume": 21.32}, "minus_measured": {"volume": 1.4}, "volume_above_measured_percent": 7.0, "magnetic_order": "ferrimagnetic", "vCPU_hours": 433, "longest_run": "Our DFT code, HSE06 relaxation (24 atoms, 3×3×3 k-mesh, spin-polarised, 11 steps): 9.0 h on 32 vCPUs (AMD EPYC)", "notes_on_the_results": {"notes": ["Its relaxed structure has space group P6_3/mmc."]}}, {"method": "HSE06+D3", "program": "our DFT code", "values": {"volume": 20.1}, "minus_measured": {"volume": 0.18}, "volume_above_measured_percent": 0.9, "vCPU_hours": 259, "longest_run": "Our DFT code, HSE06+D3 relaxation (24 atoms, 3×3×3 k-mesh, spin-polarised, 18 steps): 6.4 h on 32 vCPUs (AMD EPYC)", "notes_on_the_results": {"notes": ["Its relaxed structure has space group P6_3/mmc, to within 0.1 Å."]}}, {"method": "HSEsol", "program": "our DFT code", "values": {"volume": 20.61}, "minus_measured": {"volume": 0.69}, "volume_above_measured_percent": 3.5, "vCPU_hours": 434, "longest_run": "Our DFT code, HSEsol relaxation (24 atoms, 3×3×3 k-mesh, spin-polarised, 13 steps): 8.5 h on 32 vCPUs (Intel Xeon)", "notes_on_the_results": {"notes": ["Its relaxed structure has space group P6_3/mmc, to within 0.1 Å."]}}, {"method": "PBE0", "program": "our DFT code", "values": {"volume": 21.31}, "minus_measured": {"volume": 1.39}, "volume_above_measured_percent": 7.0, "magnetic_order": "ferrimagnetic", "vCPU_hours": 430, "longest_run": "Our DFT code, PBE0 relaxation (24 atoms, 3×3×3 k-mesh, spin-polarised, 11 steps): 5.4 h on 32 vCPUs (AMD EPYC)", "notes_on_the_results": {"notes": ["Its relaxed structure has space group Cmcm."]}}, {"method": "r²SCANh", "program": "our DFT code", "values": {"volume": 21.14}, "minus_measured": {"volume": 1.22}, "volume_above_measured_percent": 6.1, "vCPU_hours": 411, "longest_run": "Our DFT code, r²SCANh relaxation (24 atoms, 3×3×3 k-mesh, spin-polarised, 13 steps): 9.5 h on 32 vCPUs (Intel Xeon)", "notes_on_the_results": {"notes": ["Its relaxed structure has space group Cmcm."]}}]}, "without_a_value": [{"methods": ["BEEF-vdW in VASP", "LAK in VASP"], "why": "It gave no result. The electrons settled in another state when the bands were calculated."}, {"methods": ["r²SCAN0 in our DFT code"], "why": "It gave no result. It was stopped before it finished."}, {"methods": ["AFQMC on the volume, on r²SCAN in our DFT code"], "why": "Our set-up doesn't run it: As it's set up here, AFQMC walks closed shells at one k-point, so it takes only an insulator without moments, and this crystal isn't one."}]}